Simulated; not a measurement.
{"formula": "BN", "space_group": "F-43m", "property": "thermal expansion", "units": {"linear thermal expansion": "10⁻⁶/K"}, "notes": ["The starting structure is a measured one from the Crystallography Open Database, with 2 atoms in the primitive cell.", "A method without structure_from relaxed the crystal itself. Its time sums all of its runs on this crystal, with any search of magnetic orders. A method with structure_from starts from that ground state, whose runs its time leaves out, and so does one with relaxed_again_from, which then relaxes the crystal by its own method. Runs on elements and free atoms, which many crystals share, are mostly left out too. Machines differ, so like runs' times can differ severalfold. K-points are counted before symmetry."], "notes_on_several_methods": [{"methods": "all", "note": "This first-order formula was chosen here over the full quasi-harmonic one because it matched measured expansions better, and this crystal may have been among those compared."}], "measured": [{"quantity": "linear thermal expansion", "value": 1.15, "conditions": "at room temperature", "source": "quoted by Schick et al., arXiv:1701.03966, 2017"}], "calculated": {"learned potentials": [{"method": "PET-MAD, quasi-harmonic to first order, on a structure that the potential relaxed and DFT didn't, at 300 K", "program": "the learned potential PET-MAD", "relaxed_again_from": "r²SCAN", "calculation": "quasi-harmonic phonons in a learned potential", "values": {"linear thermal expansion": 1.85}, "minus_measured": {"linear thermal expansion": 0.7}, "vCPU_hours": 0.042, "longest_run": "The learned potential PET-MAD, relaxation, and quasi-harmonic phonons in supercells (2-atom unit cell): 29 s on 4 vCPUs (AMD EPYC)"}, {"method": "PET-OMAD, quasi-harmonic to first order, on a structure that the potential relaxed and DFT didn't, at 300 K", "program": "the learned potential PET-OMAD", "relaxed_again_from": "r²SCAN", "calculation": "quasi-harmonic phonons in a learned potential", "values": {"linear thermal expansion": 1.89}, "minus_measured": {"linear thermal expansion": 0.74}, "vCPU_hours": 0.032, "longest_run": "The learned potential PET-OMAD, relaxation, and quasi-harmonic phonons in supercells (2-atom unit cell): 21 s on 4 vCPUs (AMD EPYC)"}, {"method": "PET-OMat, quasi-harmonic to first order, on a structure that the potential relaxed and DFT didn't, at 300 K", "program": "the learned potential PET-OMat", "relaxed_again_from": "r²SCAN", "calculation": "quasi-harmonic phonons in a learned potential", "values": {"linear thermal expansion": 1.69}, "minus_measured": {"linear thermal expansion": 0.54}, "vCPU_hours": 0.034, "longest_run": "The learned potential PET-OMat, relaxation, and quasi-harmonic phonons in supercells (2-atom unit cell): 25 s on 4 vCPUs (AMD EPYC)"}], "GGAs": [{"method": "PBEsol, quasi-harmonic to first order, at 300 K, on the crystal relaxed again in that", "program": "The DFT code; the learned potential PET-OMAD; the learned potential PET-MAD; the learned potential PET-OMat", "relaxed_again_from": "r²SCAN", "calculation": "quasi-harmonic phonons", "notes": ["Learned potentials only chose its wavevectors and screened its stability."], "caution": "Some of these results are doubtful; see the notes after them.", "values": {"linear thermal expansion": 1.78}, "minus_measured": {"linear thermal expansion": 0.63}, "vCPU_hours": 0.23, "longest_run": "PBEsol single point (8 atoms, 216 k-points): 9 s on 4 vCPUs (Intel Xeon)", "notes_on_the_results": {"notes": ["At 100 K these wavevectors give 0.0, which may be far off, since they stand poorly for the lowest modes."]}}], "meta-GGAs": [{"method": "r²SCAN, quasi-harmonic to first order, at 300 K", "program": "The DFT code; the learned potential PET-OMAD; the learned potential PET-MAD; the learned potential PET-OMat", "structure_from": "r²SCAN", "calculation": "quasi-harmonic phonons", "notes": ["Learned potentials only chose its wavevectors and screened its stability."], "caution": "Some of these results are doubtful; see the notes after them.", "values": {"linear thermal expansion": 1.8}, "minus_measured": {"linear thermal expansion": 0.65}, "vCPU_hours": 0.41, "longest_run": "r²SCAN single point (8 atoms, 216 k-points): 20 s on 4 vCPUs (Intel Xeon)", "notes_on_the_results": {"notes": ["At 100 K these wavevectors give 0.0, which may be far off, since they stand poorly for the lowest modes."]}}]}}